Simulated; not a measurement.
{"formula": "Zn3P2", "space_group": "P4_2/nmc", "property": "formation and cohesive energy", "units": {"formation energy": "eV per atom"}, "notes": ["A measured enthalpy of formation is usually for about 298 K, and from the elements in their standard states. It includes zero-point motion and the heat that the compound and its elements take up from 0 K, which a calculated formation energy leaves out.", "The measured volume is a single paper's, mostly at room temperature, and other papers' can differ from it by 1 or 2%.", "The starting structure is a measured one from the Crystallography Open Database, with 40 atoms in the primitive cell.", "A method without structure_from relaxed the crystal itself. Its time sums all of its runs on this crystal, with any search of magnetic orders. A method with structure_from starts from that ground state, whose runs its time leaves out, and so does one with relaxed_again_from, which then relaxes the crystal by its own method. Runs on elements and free atoms, which many crystals share, are mostly left out too. Machines differ, so like runs' times can differ severalfold. K-points are counted before symmetry."], "measured": [{"quantity": "enthalpy of formation", "value": -0.359, "conditions": "give or take 0.022, from black phosphorus, at 298 K, from electromotive forces of galvanic cells, taken here to be of the form with space group P4_2/nmc", "source": "quoted by Ghasemi et al., Materialia, 2019"}], "calculated": {"learned potentials": [{"method": "MACE-MPA-0 (a learned potential that was trained on PBE), at its own relaxed structure and not DFT's", "program": "UPET 0.3.1; MACE 0.3.16; ASE 3.30", "values": {"formation energy": -0.201}, "minus_measured": {"formation energy": 0.158}, "vCPU_hours": 0.49, "longest_run": "The learned potentials MACE-MPA-0, PET-MAD, PET-OMat and PET-OMATPES, relaxation in each (40 atoms): 54 s on 4 vCPUs (Intel Xeon)", "time_is_shared_with": ["PET-MAD", "PET-OMATPES", "PET-OMat"]}, {"method": "PET-MAD (a learned potential that was trained on r²SCAN), at its own relaxed structure and not DFT's", "program": "UPET 0.3.1; MACE 0.3.16; ASE 3.30", "values": {"formation energy": -0.293}, "minus_measured": {"formation energy": 0.066}, "vCPU_hours": 0.49, "longest_run": "The learned potentials MACE-MPA-0, PET-MAD, PET-OMat and PET-OMATPES, relaxation in each (40 atoms): 54 s on 4 vCPUs (Intel Xeon)", "time_is_shared_with": ["PET-OMATPES", "PET-OMat", "MACE-MPA-0"]}, {"method": "PET-OMat (a learned potential that was trained on PBE), at its own relaxed structure and not DFT's", "program": "UPET 0.3.1; MACE 0.3.16; ASE 3.30", "values": {"formation energy": -0.2}, "minus_measured": {"formation energy": 0.159}, "vCPU_hours": 0.49, "longest_run": "The learned potentials MACE-MPA-0, PET-MAD, PET-OMat and PET-OMATPES, relaxation in each (40 atoms): 54 s on 4 vCPUs (Intel Xeon)", "time_is_shared_with": ["PET-MAD", "PET-OMATPES", "MACE-MPA-0"]}, {"method": "PET-OMATPES (a learned potential that was trained on r²SCAN), at its own relaxed structure and not DFT's", "program": "UPET 0.3.1; MACE 0.3.16; ASE 3.30", "values": {"formation energy": -0.277}, "minus_measured": {"formation energy": 0.082}, "vCPU_hours": 0.49, "longest_run": "The learned potentials MACE-MPA-0, PET-MAD, PET-OMat and PET-OMATPES, relaxation in each (40 atoms): 54 s on 4 vCPUs (Intel Xeon)", "time_is_shared_with": ["PET-MAD", "PET-OMat", "MACE-MPA-0"]}], "the local density approximation": [{"method": "LDA", "program": "our DFT code", "notes": ["Its PAW files were made for PBE, and in tests two programs' LDA formation energies typically differed by 0.01 eV per atom, and by 0.02 in oxides."], "values": {"formation energy": -0.165}, "minus_measured": {"formation energy": 0.194}, "volume_above_measured_percent": -7.0, "vCPU_hours": 0.56, "longest_run": "Our DFT code, LDA relaxation (40 atoms, 36 k-points, 7 steps): 49 s on 16 vCPUs (AMD EPYC)"}], "GGAs": [{"method": "AM05", "program": "VASP 6.6.1", "values": {"formation energy": -0.168}, "minus_measured": {"formation energy": 0.191}, "volume_above_measured_percent": -3.7}, {"method": "BLYP", "program": "our DFT code", "values": {"formation energy": -0.258}, "minus_measured": {"formation energy": 0.101}, "volume_above_measured_percent": 10.0, "vCPU_hours": 0.92, "longest_run": "Our DFT code, BLYP single point with band energies (40 atoms, 36 k-points, bands at 42 k-points): 59 s on 16 vCPUs (Intel Xeon)"}, {"method": "PBE", "program": "VASP 6.6.1", "values": {"formation energy": -0.206}, "minus_measured": {"formation energy": 0.153}, "volume_above_measured_percent": 1.6}, {"method": "PBE", "program": "our DFT code", "values": {"formation energy": -0.208}, "minus_measured": {"formation energy": 0.151}, "volume_above_measured_percent": 1.3, "vCPU_hours": 0.74, "longest_run": "Our DFT code, PBE relaxation (40 atoms, 36 k-points, 6 steps): 93 s on 16 vCPUs (Intel Xeon)"}, {"method": "PBEsol", "program": "our DFT code", "values": {"formation energy": -0.172}, "minus_measured": {"formation energy": 0.187}, "volume_above_measured_percent": -3.8, "vCPU_hours": 0.46, "longest_run": "Our DFT code, PBEsol single point (40 atoms, 18 k-points, spin-polarised): 47 s on 4 vCPUs (AMD EPYC)"}, {"method": "PBEsol", "program": "VASP 6.6.1", "values": {"formation energy": -0.172}, "minus_measured": {"formation energy": 0.187}, "volume_above_measured_percent": -3.8}, {"method": "revPBE", "program": "our DFT code", "values": {"formation energy": -0.212}, "minus_measured": {"formation energy": 0.147}, "volume_above_measured_percent": 4.0, "vCPU_hours": 0.63, "longest_run": "Our DFT code, revPBE relaxation (40 atoms, 36 k-points, 6 steps): 73 s on 16 vCPUs (Intel Xeon)"}, {"method": "RPBE", "program": "our DFT code", "values": {"formation energy": -0.214}, "minus_measured": {"formation energy": 0.145}, "volume_above_measured_percent": 5.0, "vCPU_hours": 0.45, "longest_run": "Our DFT code, RPBE relaxation (40 atoms, 36 k-points, 6 steps): 52 s on 16 vCPUs (AMD EPYC)"}], "GGAs with dispersion forces": [{"method": "BEEF-vdW", "program": "VASP 6.6.1", "values": {"formation energy": -0.212}, "minus_measured": {"formation energy": 0.147}, "volume_above_measured_percent": 3.4}, {"method": "optB86b-vdW", "program": "VASP 6.6.1", "values": {"formation energy": -0.182}, "minus_measured": {"formation energy": 0.177}, "volume_above_measured_percent": -0.8}, {"method": "optB88-vdW", "program": "VASP 6.6.1", "values": {"formation energy": -0.211}, "minus_measured": {"formation energy": 0.148}, "volume_above_measured_percent": 1.8}, {"method": "PBE+D3", "program": "our DFT code", "values": {"formation energy": -0.16}, "minus_measured": {"formation energy": 0.199}, "volume_above_measured_percent": -3.3, "vCPU_hours": 0.54, "longest_run": "Our DFT code, PBE+D3 single point with band energies (40 atoms, 36 k-points, bands at 4 k-points): 63 s on 4 vCPUs (Intel Xeon)"}, {"method": "rev-vdW-DF2", "program": "VASP 6.6.1", "values": {"formation energy": -0.186}, "minus_measured": {"formation energy": 0.173}, "volume_above_measured_percent": -0.2}, {"method": "revPBE+D3", "program": "our DFT code", "values": {"formation energy": -0.112}, "minus_measured": {"formation energy": 0.247}, "volume_above_measured_percent": -5.4, "vCPU_hours": 0.58, "longest_run": "Our DFT code, revPBE+D3 relaxation (40 atoms, 36 k-points, 6 steps): 48 s on 16 vCPUs (AMD EPYC)"}, {"method": "rVV10", "program": "VASP 6.6.1", "values": {"formation energy": -0.193}, "minus_measured": {"formation energy": 0.166}, "volume_above_measured_percent": 3.7}, {"method": "vdW-DF-cx", "program": "VASP 6.6.1", "values": {"formation energy": -0.163}, "minus_measured": {"formation energy": 0.196}, "volume_above_measured_percent": -2.3}, {"method": "vdW-DF2", "program": "VASP 6.6.1", "values": {"formation energy": -0.244}, "minus_measured": {"formation energy": 0.115}, "volume_above_measured_percent": 14.7}, {"method": "vdW-DF3-opt2", "program": "VASP 6.6.1", "values": {"formation energy": -0.182}, "minus_measured": {"formation energy": 0.177}, "volume_above_measured_percent": -0.6}, {"method": "BEEF-vdW, with its ensemble's spread", "program": "VASP 6.6.1", "relaxed_again_from": "r²SCAN", "uncertainty_of_the_calculation": {"formation energy": 0.05}, "values": {"formation energy": -0.212}, "minus_measured": {"formation energy": 0.147}}], "meta-GGAs": [{"method": "LAK", "program": "VASP 6.6.1", "values": {"formation energy": -0.342}, "minus_measured": {"formation energy": 0.017}, "volume_above_measured_percent": 2.0}, {"method": "MS2", "program": "VASP 6.6.1", "values": {"formation energy": -0.11}, "minus_measured": {"formation energy": 0.249}, "volume_above_measured_percent": -2.9}, {"method": "OFR2", "program": "VASP 6.6.1", "notes": ["In our tests this functional took one or more elements, which it isn't run on, to energies that seem too low by over 0.1 eV per atom. A compound could do the same."], "values": {"formation energy": -0.219}, "minus_measured": {"formation energy": 0.14}, "volume_above_measured_percent": -3.2}, {"method": "revTPSS", "program": "VASP 6.6.1", "notes": ["In our tests this functional took one or more elements, which it isn't run on, to energies that seem too low by over 0.1 eV per atom. A compound could do the same."], "values": {"formation energy": -0.089}, "minus_measured": {"formation energy": 0.27}, "volume_above_measured_percent": -3.0}, {"method": "r²SCAN", "program": "our DFT code", "values": {"formation energy": -0.277}, "minus_measured": {"formation energy": 0.082}, "volume_above_measured_percent": -1.7, "vCPU_hours": 0.4, "H100_GPU_hours": 0.0025, "longest_run": "Our DFT code, r²SCAN single point (40 atoms, 18 k-points, spin-polarised): 97 s on 4 vCPUs (Intel Xeon 6975P-C)"}, {"method": "r²SCAN", "program": "VASP 6.6.1", "values": {"formation energy": -0.274}, "minus_measured": {"formation energy": 0.085}, "volume_above_measured_percent": -1.7}, {"method": "r²SCAN", "program": "ABINIT 10.8.3", "values": {"formation energy": -0.279}, "minus_measured": {"formation energy": 0.08}, "volume_above_measured_percent": -1.6}, {"method": "r²SCAN+D3", "program": "our DFT code", "values": {"formation energy": -0.257}, "minus_measured": {"formation energy": 0.102}, "volume_above_measured_percent": -3.7, "vCPU_hours": 0.61, "longest_run": "Our DFT code, r²SCAN+D3 relaxation (40 atoms, 36 k-points, 5 steps): 54 s on 16 vCPUs (AMD EPYC)"}, {"method": "r²SCAN+D4", "program": "our DFT code", "values": {"formation energy": -0.271}, "minus_measured": {"formation energy": 0.088}, "volume_above_measured_percent": -3.0, "vCPU_hours": 0.56, "longest_run": "Our DFT code, r²SCAN+D4 relaxation (40 atoms, 36 k-points, 5 steps): 42 s on 16 vCPUs (AMD EPYC)"}, {"method": "r²SCAN+rVV10", "program": "our DFT code", "values": {"formation energy": -0.256}, "minus_measured": {"formation energy": 0.103}, "volume_above_measured_percent": -2.9, "vCPU_hours": 0.87, "longest_run": "Our DFT code, r²SCAN+rVV10 relaxation (40 atoms, 36 k-points, 5 steps): 86 s on 16 vCPUs (AMD EPYC)"}, {"method": "r²SCAN-L", "program": "VASP 6.6.1", "notes": ["In our tests this functional took one or more elements, which it isn't run on, to energies that seem too low by over 0.1 eV per atom. A compound could do the same."], "values": {"formation energy": -0.251}, "minus_measured": {"formation energy": 0.108}, "volume_above_measured_percent": -0.8}, {"method": "SCAN", "program": "VASP 6.6.1", "values": {"formation energy": -0.225}, "minus_measured": {"formation energy": 0.134}, "volume_above_measured_percent": -2.9}], "hybrid functionals": [{"method": "B3LYP", "program": "our DFT code", "values": {"formation energy": -0.325}, "minus_measured": {"formation energy": 0.034}, "volume_above_measured_percent": 6.6, "vCPU_hours": 6.0, "H100_GPU_hours": 0.00099, "longest_run": "Our DFT code, B3LYP relaxation (40 atoms, 18 k-points, 6 steps): 8.4 min on 32 vCPUs (AMD EPYC)"}, {"method": "HSE06", "program": "our DFT code", "values": {"formation energy": -0.281}, "minus_measured": {"formation energy": 0.078}, "volume_above_measured_percent": 0.6, "vCPU_hours": 6.1, "H100_GPU_hours": 0.00099, "longest_run": "Our DFT code, HSE06 relaxation (40 atoms, 18 k-points, 4 steps): 8.1 min on 32 vCPUs (Intel Xeon)"}, {"method": "HSE06", "program": "VASP 6.6.1", "values": {"formation energy": -0.281}, "minus_measured": {"formation energy": 0.078}, "volume_above_measured_percent": 0.4}, {"method": "HSE06+D3", "program": "our DFT code", "values": {"formation energy": -0.23}, "minus_measured": {"formation energy": 0.129}, "volume_above_measured_percent": -4.3, "vCPU_hours": 13, "longest_run": "Our DFT code, HSE06+D3 relaxation (40 atoms, 18 k-points, 6 steps): 18 min on 32 vCPUs (AMD EPYC)"}, {"method": "HSEsol", "program": "our DFT code", "values": {"formation energy": -0.257}, "minus_measured": {"formation energy": 0.102}, "volume_above_measured_percent": -2.9, "vCPU_hours": 7.0, "H100_GPU_hours": 0.00099, "longest_run": "Our DFT code, HSEsol relaxation (40 atoms, 18 k-points, 6 steps): 10 min on 32 vCPUs (Intel Xeon)"}, {"method": "PBE0", "program": "our DFT code", "values": {"formation energy": -0.288}, "minus_measured": {"formation energy": 0.071}, "volume_above_measured_percent": 0.2, "vCPU_hours": 6.3, "H100_GPU_hours": 0.00099, "longest_run": "Our DFT code, PBE0 relaxation (40 atoms, 18 k-points, 4 steps): 9.1 min on 32 vCPUs (Intel Xeon)"}, {"method": "r²SCAN0", "program": "our DFT code", "values": {"formation energy": -0.338}, "minus_measured": {"formation energy": 0.021}, "volume_above_measured_percent": -1.2, "vCPU_hours": 6.5, "H100_GPU_hours": 0.00099, "longest_run": "Our DFT code, r²SCAN0 relaxation (40 atoms, 18 k-points, 4 steps): 5.9 min on 32 vCPUs (AMD EPYC)"}, {"method": "r²SCANh", "program": "our DFT code", "values": {"formation energy": -0.302}, "minus_measured": {"formation energy": 0.057}, "volume_above_measured_percent": -1.6, "vCPU_hours": 4.2, "H100_GPU_hours": 0.00099, "longest_run": "Our DFT code, r²SCANh relaxation (40 atoms, 18 k-points, 3 steps): 3.4 min on 32 vCPUs (AMD EPYC)"}]}, "without_a_value": [{"methods": ["the RPA on formation and cohesion, on r²SCAN in our DFT code"], "why": "Our set-up doesn't run it: For the cell of this crystal, with 40 atoms in 731 Å³, one of the RPA's runs could outlast the 20 hours on 32 vCPUs that a run is given here. The time also goes by a cell's electrons and its symmetry."}], "notes_on_the_results": {"notes_on_several_methods": [{"methods": ["LDA", "AM05", "BLYP", "PBEsol", "revPBE", "RPBE", "BEEF-vdW", "optB86b-vdW", "optB88-vdW", "rev-vdW-DF2", "revPBE+D3", "rVV10", "vdW-DF-cx", "vdW-DF2", "vdW-DF3-opt2", "r²SCAN", "r²SCAN+D3", "r²SCAN+D4", "r²SCAN+rVV10", "HSE06", "HSE06+D3"], "note": "Its formation energy is from hcp Zn (space group P6_3/mmc) and black P (space group Cmce; measured enthalpies usually start from red P or else from white P, which lies higher)."}]}}